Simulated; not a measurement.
{"formula": "SrPbO3", "space_group": "Pnma", "property": "formation and cohesive energy", "units": {"formation energy": "eV per atom", "cohesive energy": "eV per atom"}, "notes": ["A measured enthalpy of formation is usually for about 298 K, and from the elements in their standard states. It includes zero-point motion and the heat that the compound and its elements take up from 0 K, which a calculated formation energy leaves out.", "The measured volume is a single paper's, mostly at room temperature, and other papers' can differ from it by 1 or 2%.", "The starting structure is a measured one from the Crystallography Open Database, with 20 atoms in the primitive cell.", "A method without structure_from relaxed the crystal itself. Its time sums all of its runs on this crystal, with any search of magnetic orders. A method with structure_from starts from that ground state, whose runs its time leaves out, and so does one with relaxed_again_from, which then relaxes the crystal by its own method. Runs on elements and free atoms, which many crystals share, are mostly left out too. Machines differ, so like runs' times can differ severalfold. K-points are counted before symmetry."], "measured": [{"quantity": "enthalpy of formation", "value": -1.968, "conditions": "at 298 K, by solution calorimetry, taken here to be of the form with space group Pnma", "source": "Klein et al., Journal of Chemical Thermodynamics, 2002"}, {"quantity": "cohesive energy", "value": 4.25, "conditions": "as an enthalpy, which we made from the first enthalpy of formation above and the elements' measured enthalpies of atomisation at 298 K", "source": "for the elements, McBride et al., NASA Glenn Coefficients for Calculating Thermodynamic Properties of Individual Species, 2002; Cox et al., CODATA Key Values for Thermodynamics, 1989", "remark": "Vibrations, and the free atoms' spin–orbit coupling, usually put such a value below the cohesive energy that is calculated without them, most of all with light or with heavy elements."}], "calculated": {"the local density approximation": [{"method": "LDA", "program": "our DFT code", "notes": ["Its PAW files were made for PBE, and in tests two programs' LDA formation energies typically differed by 0.01 eV per atom, and by 0.02 in oxides."], "values": {"formation energy": -2.05}, "minus_measured": {"formation energy": -0.082}, "volume_above_measured_percent": -2.2, "vCPU_hours": 0.17, "longest_run": "Our DFT code, LDA single point (20 atoms, 150 k-points): 15 s on 4 vCPUs (Intel Xeon)"}], "GGAs": [{"method": "BLYP", "program": "our DFT code", "values": {"formation energy": -1.774}, "minus_measured": {"formation energy": 0.194}, "volume_above_measured_percent": 9.8, "vCPU_hours": 0.3, "longest_run": "Our DFT code, BLYP single point with band energies (20 atoms, 72 k-points, bands at 102 k-points): 47 s on 16 vCPUs (Intel Xeon)"}, {"method": "PBE", "program": "VASP 6.6.1", "values": {"formation energy": -1.702}, "minus_measured": {"formation energy": 0.266}, "volume_above_measured_percent": 5.8}, {"method": "PBE", "program": "our DFT code", "values": {"formation energy": -1.708}, "minus_measured": {"formation energy": 0.26}, "volume_above_measured_percent": 5.5, "vCPU_hours": 0.15, "longest_run": "Our DFT code, PBE single point (20 atoms, 144 k-points): 20 s on 4 vCPUs (Intel Xeon)"}, {"method": "PBEsol", "program": "our DFT code", "values": {"formation energy": -1.801}, "minus_measured": {"formation energy": 0.167}, "volume_above_measured_percent": 1.0, "vCPU_hours": 0.13, "longest_run": "Our DFT code, PBEsol single point (20 atoms, 36 k-points, spin-polarised): 16 s on 4 vCPUs (Intel Xeon)"}, {"method": "PBEsol", "program": "VASP 6.6.1", "values": {"formation energy": -1.799}, "minus_measured": {"formation energy": 0.169}, "volume_above_measured_percent": 1.3}, {"method": "revPBE", "program": "our DFT code", "values": {"formation energy": -1.557}, "minus_measured": {"formation energy": 0.411}, "volume_above_measured_percent": 8.1, "vCPU_hours": 0.16, "longest_run": "Our DFT code, revPBE single point (20 atoms, 36 k-points, spin-polarised): 17 s on 4 vCPUs (Intel Xeon)", "notes_on_the_results": {"notes": ["Its formation energy is from fcc Sr (space group Fm-3m, ferromagnetic in revPBE, unlike the real metal), fcc Pb (space group Fm-3m) and O₂ molecules."]}}, {"method": "RPBE", "program": "our DFT code", "values": {"formation energy": -1.546}, "minus_measured": {"formation energy": 0.422}, "volume_above_measured_percent": 9.1, "vCPU_hours": 0.14, "longest_run": "Our DFT code, RPBE single point (20 atoms, 36 k-points, spin-polarised): 17 s on 4 vCPUs (Intel Xeon)", "notes_on_the_results": {"notes": ["Its formation energy is from fcc Sr (space group Fm-3m, ferromagnetic in RPBE, unlike the real metal), fcc Pb (space group Fm-3m) and O₂ molecules."]}}], "GGAs with dispersion forces": [{"method": "BEEF-vdW", "program": "VASP 6.6.1", "values": {"formation energy": -1.759}, "minus_measured": {"formation energy": 0.209}, "volume_above_measured_percent": 7.6}, {"method": "optB86b-vdW", "program": "VASP 6.6.1", "values": {"formation energy": -1.902}, "minus_measured": {"formation energy": 0.066}, "volume_above_measured_percent": 3.2}, {"method": "optB88-vdW", "program": "VASP 6.6.1", "values": {"formation energy": -1.965}, "minus_measured": {"formation energy": 0.003}, "volume_above_measured_percent": 4.5}, {"method": "PBE+D3", "program": "our DFT code", "values": {"formation energy": -1.811}, "minus_measured": {"formation energy": 0.157}, "volume_above_measured_percent": 3.2, "vCPU_hours": 0.16, "longest_run": "Our DFT code, PBE+D3 single point (20 atoms, 144 k-points): 19 s on 4 vCPUs (Intel Xeon)"}, {"method": "rev-vdW-DF2", "program": "VASP 6.6.1", "values": {"formation energy": -1.881}, "minus_measured": {"formation energy": 0.087}, "volume_above_measured_percent": 3.6}, {"method": "revPBE+D3", "program": "our DFT code", "values": {"formation energy": -1.754}, "minus_measured": {"formation energy": 0.214}, "volume_above_measured_percent": 3.5, "vCPU_hours": 0.17, "longest_run": "Our DFT code, revPBE+D3 single point (20 atoms, 144 k-points): 20 s on 4 vCPUs (Intel Xeon)"}, {"method": "rVV10", "program": "VASP 6.6.1", "values": {"formation energy": -1.912}, "minus_measured": {"formation energy": 0.056}, "volume_above_measured_percent": 6.8}, {"method": "vdW-DF-cx", "program": "VASP 6.6.1", "values": {"formation energy": -1.853}, "minus_measured": {"formation energy": 0.115}, "volume_above_measured_percent": 2.1}, {"method": "vdW-DF2", "program": "VASP 6.6.1", "values": {"formation energy": -1.977}, "minus_measured": {"formation energy": -0.009}, "volume_above_measured_percent": 12.2}, {"method": "vdW-DF3-opt2", "program": "VASP 6.6.1", "values": {"formation energy": -1.916}, "minus_measured": {"formation energy": 0.052}, "volume_above_measured_percent": 3.1}], "meta-GGAs": [{"method": "LAK", "program": "VASP 6.6.1", "values": {"formation energy": -1.9}, "minus_measured": {"formation energy": 0.068}, "volume_above_measured_percent": 4.9}, {"method": "MS2", "program": "VASP 6.6.1", "values": {"formation energy": -1.783}, "minus_measured": {"formation energy": 0.185}, "volume_above_measured_percent": 1.8}, {"method": "revTPSS", "program": "VASP 6.6.1", "notes": ["In our tests this functional took one or more elements, which it isn't run on, to energies that seem too low by over 0.1 eV per atom. A compound could do the same."], "values": {"formation energy": -1.767}, "minus_measured": {"formation energy": 0.201}, "volume_above_measured_percent": 3.1}, {"method": "r²SCAN", "program": "our DFT code", "values": {"formation energy": -1.933, "cohesive energy": 4.56}, "minus_measured": {"formation energy": 0.035, "cohesive energy": 0.31}, "volume_above_measured_percent": 1.5, "vCPU_hours": 0.14, "longest_run": "Our DFT code, r²SCAN single point (20 atoms, 144 k-points): 21 s on 4 vCPUs (Intel Xeon)"}, {"method": "r²SCAN", "program": "VASP 6.6.1", "values": {"formation energy": -1.929, "cohesive energy": 4.53}, "minus_measured": {"formation energy": 0.039, "cohesive energy": 0.28}, "volume_above_measured_percent": 1.7}, {"method": "r²SCAN", "program": "ABINIT 10.8.3", "notes": ["With this program's PAW files, the formation energies of some oxides, nitrides and fluorides lay 0.04 to 0.07 eV per atom from another program's in tests."], "values": {"formation energy": -1.91}, "minus_measured": {"formation energy": 0.058}, "volume_above_measured_percent": 2.0}, {"method": "r²SCAN+D3", "program": "our DFT code", "values": {"formation energy": -1.987}, "minus_measured": {"formation energy": -0.019}, "volume_above_measured_percent": 0.5, "vCPU_hours": 0.18, "longest_run": "Our DFT code, r²SCAN+D3 single point (20 atoms, 36 k-points, spin-polarised): 20 s on 4 vCPUs (Intel Xeon)", "notes_on_the_results": {"notes": ["Its formation energy is from fcc Sr (space group Fm-3m, ferromagnetic in r²SCAN+D3, unlike the real metal; the moments lower it by about 8 meV per atom), fcc Pb (space group Fm-3m) and O₂ molecules."]}}, {"method": "r²SCAN+D4", "program": "our DFT code", "values": {"formation energy": -1.978}, "minus_measured": {"formation energy": -0.01}, "volume_above_measured_percent": 0.8, "vCPU_hours": 0.12, "longest_run": "Our DFT code, r²SCAN+D4 single point (20 atoms, 150 k-points): 24 s on 4 vCPUs (Intel Xeon)", "notes_on_the_results": {"notes": ["Its formation energy is from fcc Sr (space group Fm-3m, ferromagnetic in r²SCAN+D4, unlike the real metal; the moments lower it by about 8 meV per atom), fcc Pb (space group Fm-3m) and O₂ molecules."]}}, {"method": "r²SCAN+rVV10", "program": "our DFT code", "values": {"formation energy": -2.002, "cohesive energy": 4.72}, "minus_measured": {"formation energy": -0.034, "cohesive energy": 0.47}, "volume_above_measured_percent": 0.4, "vCPU_hours": 0.17, "longest_run": "Our DFT code, r²SCAN+rVV10 single point (20 atoms, 36 k-points, spin-polarised): 20 s on 4 vCPUs (Intel Xeon)", "notes_on_the_results": {"notes": ["Its formation energy is from fcc Sr (space group Fm-3m, ferromagnetic in r²SCAN+rVV10, unlike the real metal; the moments lower it by about 8 meV per atom), fcc Pb (space group Fm-3m) and O₂ molecules."]}}, {"method": "SCAN", "program": "VASP 6.6.1", "values": {"formation energy": -1.859}, "minus_measured": {"formation energy": 0.109}, "volume_above_measured_percent": 1.2, "notes_on_the_results": {"notes": ["Its formation energy is from fcc Sr (space group Fm-3m, ferromagnetic in SCAN, unlike the real metal), fcc Pb (space group Fm-3m) and O₂ molecules."]}}, {"method": "r²SCAN+rVV10, corrected for spin–orbit coupling", "program": "our DFT code", "structure_from": "r²SCAN+rVV10", "spin_orbit_shift_from": {"formation energy": "r²SCAN+rVV10+SOC in our DFT code"}, "values": {"formation energy": -1.952}, "minus_measured": {"formation energy": 0.016}, "vCPU_hours": 0.071, "longest_run": "Our DFT code, r²SCAN+rVV10+SOC single point with band energies (20 atoms, 24 k-points, bands at 12 k-points): 16 s on 16 vCPUs (AMD EPYC)", "notes_on_the_results": {"notes": ["Its formation energy is from fcc Sr (space group Fm-3m, ferromagnetic in r²SCAN+rVV10, unlike the real metal; the moments lower it by about 8 meV per atom), fcc Pb (space group Fm-3m) and O₂ molecules."]}}, {"method": "r²SCAN, corrected for spin–orbit coupling", "program": "our DFT code", "structure_from": "r²SCAN", "spin_orbit_shift_from": {"formation energy": "r²SCAN+SOC in our DFT code"}, "values": {"formation energy": -1.883}, "minus_measured": {"formation energy": 0.085}, "vCPU_hours": 0.071, "longest_run": "Our DFT code, r²SCAN+SOC single point with band energies (20 atoms, 24 k-points, bands at 12 k-points): 16 s on 16 vCPUs (AMD EPYC)"}], "hybrid functionals": [{"method": "B3LYP", "program": "our DFT code", "values": {"formation energy": -1.821}, "minus_measured": {"formation energy": 0.147}, "volume_above_measured_percent": 3.9, "vCPU_hours": 0.74, "longest_run": "Our DFT code, B3LYP relaxation (20 atoms, 24 k-points, 5 steps): 49 s on 16 vCPUs (AMD EPYC)"}, {"method": "HSE06", "program": "our DFT code", "values": {"formation energy": -1.707}, "minus_measured": {"formation energy": 0.261}, "volume_above_measured_percent": 0.2, "vCPU_hours": 0.79, "longest_run": "Our DFT code, HSE06 single point with band energies (20 atoms, 64 k-points, bands at 2 k-points): 60 s on 16 vCPUs (AMD EPYC)", "notes_on_the_results": {"notes": ["Its formation energy is from fcc Sr (space group Fm-3m, ferromagnetic in the lowest state that our search found in HSE06, unlike the real metal; the moments lower it by about 5 meV per atom), fcc Pb (space group Fm-3m) and O₂ molecules."]}}, {"method": "HSE06", "program": "VASP 6.6.1", "values": {"formation energy": -1.734}, "minus_measured": {"formation energy": 0.234}, "volume_above_measured_percent": -0.2}, {"method": "HSE06+D3", "program": "our DFT code", "values": {"formation energy": -1.836}, "minus_measured": {"formation energy": 0.132}, "volume_above_measured_percent": -2.6, "vCPU_hours": 0.94, "longest_run": "Our DFT code, HSE06 single point with band energies (20 atoms, 64 k-points, bands at 2 k-points): 1.8 min on 16 vCPUs (Intel Xeon)", "notes_on_the_results": {"notes": ["Its formation energy is from fcc Sr (space group Fm-3m, ferromagnetic in the lowest state that our search found in HSE06+D3, unlike the real metal; the moments lower it by about 5 meV per atom), fcc Pb (space group Fm-3m) and O₂ molecules."]}}, {"method": "HSEsol", "program": "our DFT code", "values": {"formation energy": -1.803}, "minus_measured": {"formation energy": 0.165}, "volume_above_measured_percent": -2.5, "vCPU_hours": 2.1, "longest_run": "Our DFT code, HSEsol relaxation (20 atoms, 24 k-points, 6 steps): 4.9 min on 16 vCPUs (AMD EPYC)", "notes_on_the_results": {"notes": ["Its formation energy is from fcc Sr (space group Fm-3m, ferromagnetic in the lowest state that our search found in HSEsol, unlike the real metal), fcc Pb (space group Fm-3m) and O₂ molecules."]}}, {"method": "PBE0", "program": "our DFT code", "values": {"formation energy": -1.733}, "minus_measured": {"formation energy": 0.235}, "volume_above_measured_percent": 0.0, "vCPU_hours": 1.0, "longest_run": "Our DFT code, PBE0 single point with band energies (20 atoms, 64 k-points, bands at 2 k-points): 2.0 min on 16 vCPUs (Intel Xeon)"}, {"method": "r²SCAN0", "program": "our DFT code", "values": {"formation energy": -1.884}, "minus_measured": {"formation energy": 0.084}, "volume_above_measured_percent": -1.7, "vCPU_hours": 0.75, "longest_run": "Our DFT code, r²SCAN0 single point with band energies (20 atoms, 64 k-points, bands at 2 k-points): 74 s on 16 vCPUs (AMD EPYC)", "notes_on_the_results": {"notes": ["Its formation energy is from fcc Sr (space group Fm-3m, ferromagnetic in the lowest state that our search found in r²SCAN0, unlike the real metal), fcc Pb (space group Fm-3m) and O₂ molecules."]}}, {"method": "r²SCANh", "program": "our DFT code", "values": {"formation energy": -1.91}, "minus_measured": {"formation energy": 0.058}, "volume_above_measured_percent": 0.1, "vCPU_hours": 0.73, "longest_run": "Our DFT code, r²SCANh relaxation (20 atoms, 24 k-points, 5 steps): 72 s on 16 vCPUs (Intel Xeon)", "notes_on_the_results": {"notes": ["Its formation energy is from fcc Sr (space group Fm-3m, ferromagnetic in the lowest state that our search found in r²SCANh, unlike the real metal; the moments lower it by about 15 meV per atom), fcc Pb (space group Fm-3m) and O₂ molecules."]}}, {"method": "HSE06, corrected for spin–orbit coupling", "program": "our DFT code", "structure_from": "HSE06", "spin_orbit_shift_from": {"formation energy": "r²SCAN+SOC in our DFT code"}, "values": {"formation energy": -1.657}, "minus_measured": {"formation energy": 0.311}, "vCPU_hours": 0.87, "longest_run": "Our DFT code, HSE06+SOC single point (20 atoms, 18 k-points): 3.1 min on 16 vCPUs (Intel Xeon)", "notes_on_the_results": {"notes": ["Its formation energy is from fcc Sr (space group Fm-3m, ferromagnetic in the lowest state that our search found in HSE06, unlike the real metal; the moments lower it by about 5 meV per atom), fcc Pb (space group Fm-3m) and O₂ molecules."]}}]}, "without_a_value": [{"methods": ["AM05 in VASP"], "why": "It ran, and gave no value of this that we count. Its report says: Elemental O couldn't be calculated in AM05, so there is no formation energy."}, {"methods": ["r²SCAN-L in VASP"], "why": "Our set-up doesn't run it."}, {"methods": ["OFR2 in VASP"], "why": "Our set-up doesn't run it."}], "notes_on_the_results": {"notes_on_several_methods": [{"methods": ["r²SCAN", "r²SCAN, corrected for spin–orbit coupling"], "note": "Its formation energy is from fcc Sr (space group Fm-3m, ferromagnetic in r²SCAN, unlike the real metal; the moments lower it by about 8 meV per atom), fcc Pb (space group Fm-3m) and O₂ molecules."}]}}